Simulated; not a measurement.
{"formula": "LuMnO3", "space_group": "P6_3cm", "property": "magnetic order and moments", "units": {}, "notes": ["A real order can be non-collinear, or repeat over a longer distance than any of the few arrangements that are calculated.", "A calculated order is given here only by its sort, so an antiferromagnetic one may have another pattern than the measured one.", "The measured volume is a single paper's, mostly at room temperature, and other papers' can differ from it by 1 or 2%.", "The starting structure is a measured one from the Crystallography Open Database, with 30 atoms in the primitive cell.", "The ground states with a U are in r²SCAN+U (U = 1.7 eV on Mn) and PBE+U (U = 3.9 eV on Mn).", "Each ground state has the lowest of a few collinear magnetic orders, which needn't be the real crystal's.", "A method without structure_from relaxed the crystal itself. Its time sums all of its runs on this crystal, with any search of magnetic orders. A method with structure_from starts from that ground state, whose runs its time leaves out, and so does one with relaxed_again_from, which then relaxes the crystal by its own method. Runs on elements and free atoms, which many crystals share, are mostly left out too. Machines differ, so like runs' times can differ severalfold. K-points are counted before symmetry."], "measured": [{"quantity": "magnetic order", "value": "antiferromagnetic", "conditions": "in a 120° pattern within the triangular layers, at 2 K, by neutron diffraction, on a single crystal", "source": "Lewtas et al., arXiv:1007.5490, 2010"}], "calculated": {"the local density approximation": [{"method": "LDA, among collinear orders", "program": "our DFT code", "qualified_as": {"magnetic order": "undecided"}, "values": {"magnetic order": "antiferromagnetic"}, "volume_above_measured_percent": -6.3, "vCPU_hours": 6.9, "longest_run": "Our DFT code, LDA single point with band energies (30 atoms, 192 k-points, bands at 208 k-points, spin-polarised): 3.7 min on 16 vCPUs (AMD EPYC)"}], "GGAs": [{"method": "AM05, among collinear orders", "program": "VASP 6.6.1", "qualified_as": {"magnetic order": "undecided"}, "values": {"magnetic order": "ferrimagnetic"}, "volume_above_measured_percent": -2.0}, {"method": "BLYP, among collinear orders", "program": "our DFT code", "qualified_as": {"magnetic order": "undecided"}, "values": {"magnetic order": "antiferromagnetic"}, "volume_above_measured_percent": 4.4, "vCPU_hours": 7.0, "longest_run": "Our DFT code, BLYP single point with band energies (30 atoms, 144 k-points, bands at 208 k-points, spin-polarised): 4.3 min on 16 vCPUs (Intel Xeon)"}, {"method": "PBE, among collinear orders", "program": "our DFT code", "qualified_as": {"magnetic order": "undecided"}, "values": {"magnetic order": "ferrimagnetic"}, "volume_above_measured_percent": 1.3, "vCPU_hours": 5.9, "longest_run": "Our DFT code, PBE single point with band energies (30 atoms, 144 k-points, bands at 108 k-points, spin-polarised): 2.8 min on 16 vCPUs (AMD EPYC)"}, {"method": "PBEsol, among collinear orders", "program": "our DFT code", "qualified_as": {"magnetic order": "undecided"}, "values": {"magnetic order": "ferrimagnetic"}, "volume_above_measured_percent": -2.8, "vCPU_hours": 7.3, "longest_run": "Our DFT code, PBEsol single point (60 atoms, 72 k-points, spin-polarised): 3.0 min on 16 vCPUs (Intel Xeon)"}, {"method": "revPBE, among collinear orders", "program": "our DFT code", "qualified_as": {"magnetic order": "undecided"}, "values": {"magnetic order": "ferrimagnetic"}, "volume_above_measured_percent": 3.7, "vCPU_hours": 5.8, "longest_run": "Our DFT code, revPBE single point with band energies (30 atoms, 144 k-points, bands at 77 k-points, spin-polarised): 2.3 min on 16 vCPUs (Intel Xeon)"}, {"method": "RPBE, among collinear orders", "program": "our DFT code", "qualified_as": {"magnetic order": "undecided"}, "values": {"magnetic order": "ferrimagnetic"}, "volume_above_measured_percent": 4.6, "vCPU_hours": 7.4, "longest_run": "Our DFT code, RPBE single point (60 atoms, 72 k-points, spin-polarised): 6.5 min on 16 vCPUs (AMD EPYC)"}], "GGAs with dispersion forces": [{"method": "BEEF-vdW, among collinear orders", "program": "VASP 6.6.1", "qualified_as": {"magnetic order": "undecided"}, "values": {"magnetic order": "ferrimagnetic"}, "volume_above_measured_percent": 3.4}, {"method": "optB86b-vdW, among collinear orders", "program": "VASP 6.6.1", "qualified_as": {"magnetic order": "undecided"}, "values": {"magnetic order": "ferrimagnetic"}, "volume_above_measured_percent": -0.7}, {"method": "optB88-vdW, among collinear orders", "program": "VASP 6.6.1", "qualified_as": {"magnetic order": "undecided"}, "values": {"magnetic order": "ferrimagnetic"}, "volume_above_measured_percent": 0.3}, {"method": "PBE+D3, among collinear orders", "program": "our DFT code", "qualified_as": {"magnetic order": "undecided"}, "values": {"magnetic order": "ferrimagnetic"}, "volume_above_measured_percent": -0.4, "vCPU_hours": 5.6, "longest_run": "Our DFT code, PBE+D3 single point with band energies (30 atoms, 144 k-points, bands at 111 k-points, spin-polarised): 2.5 min on 16 vCPUs (AMD EPYC)"}, {"method": "rev-vdW-DF2, among collinear orders", "program": "VASP 6.6.1", "qualified_as": {"magnetic order": "undecided"}, "values": {"magnetic order": "antiferromagnetic"}, "volume_above_measured_percent": -0.4}, {"method": "revPBE+D3, among collinear orders", "program": "our DFT code", "qualified_as": {"magnetic order": "undecided"}, "values": {"magnetic order": "ferrimagnetic"}, "volume_above_measured_percent": 0.1, "vCPU_hours": 6.1, "longest_run": "Our DFT code, revPBE+D3 single point with band energies (30 atoms, 144 k-points, bands at 108 k-points, spin-polarised): 3.9 min on 16 vCPUs (Intel Xeon)"}, {"method": "rVV10, among collinear orders", "program": "VASP 6.6.1", "qualified_as": {"magnetic order": "undecided"}, "values": {"magnetic order": "ferrimagnetic"}, "volume_above_measured_percent": 2.5}, {"method": "vdW-DF-cx, among collinear orders", "program": "VASP 6.6.1", "qualified_as": {"magnetic order": "undecided"}, "values": {"magnetic order": "ferrimagnetic"}, "volume_above_measured_percent": -1.9}, {"method": "vdW-DF2, among collinear orders", "program": "VASP 6.6.1", "qualified_as": {"magnetic order": "undecided"}, "values": {"magnetic order": "antiferromagnetic"}, "volume_above_measured_percent": 6.6}, {"method": "vdW-DF3-opt2, among collinear orders", "program": "VASP 6.6.1", "qualified_as": {"magnetic order": "undecided"}, "values": {"magnetic order": "ferrimagnetic"}, "volume_above_measured_percent": -1.0}], "meta-GGAs": [{"method": "LAK, among collinear orders", "program": "VASP 6.6.1", "values": {"magnetic order": "antiferromagnetic"}, "volume_above_measured_percent": 2.9}, {"method": "MS2, among collinear orders", "program": "VASP 6.6.1", "values": {"magnetic order": "antiferromagnetic"}, "volume_above_measured_percent": -1.1}, {"method": "r²SCAN+D3, among collinear orders", "program": "our DFT code", "values": {"magnetic order": "ferrimagnetic"}, "volume_above_measured_percent": -1.5, "vCPU_hours": 6.1, "longest_run": "Our DFT code, r²SCAN+D3 single point (60 atoms, 72 k-points, spin-polarised): 4.5 min on 16 vCPUs (Intel Xeon)"}, {"method": "r²SCAN+D4, among collinear orders", "program": "our DFT code", "values": {"magnetic order": "ferrimagnetic"}, "volume_above_measured_percent": -1.4, "vCPU_hours": 5.6, "longest_run": "Our DFT code, r²SCAN+D4 relaxation (60 atoms, 45 k-points, spin-polarised, 5 steps): 4.6 min on 16 vCPUs (Intel Xeon)"}, {"method": "r²SCAN+rVV10, among collinear orders", "program": "our DFT code", "values": {"magnetic order": "ferrimagnetic"}, "volume_above_measured_percent": -1.7, "vCPU_hours": 5.9, "longest_run": "Our DFT code, r²SCAN+rVV10 single point with band energies (30 atoms, 144 k-points, bands at 110 k-points, spin-polarised): 2.8 min on 16 vCPUs (Intel Xeon)"}, {"method": "r²SCAN, among collinear orders", "program": "our DFT code", "qualified_as": {"magnetic order": "undecided"}, "values": {"magnetic order": "ferrimagnetic"}, "volume_above_measured_percent": -0.8, "vCPU_hours": 7.2, "longest_run": "Our DFT code, r²SCAN single point (60 atoms, 72 k-points, spin-polarised): 3.8 min on 16 vCPUs (Intel Xeon)"}, {"method": "r²SCAN, among collinear orders", "program": "VASP 6.6.1", "values": {"magnetic order": "ferrimagnetic"}, "volume_above_measured_percent": -0.1}, {"method": "SCAN, among collinear orders", "program": "VASP 6.6.1", "values": {"magnetic order": "antiferromagnetic"}, "volume_above_measured_percent": -1.4}], "functionals with a Hubbard U": [{"method": "PBE+U, among collinear orders", "program": "our DFT code", "qualified_as": {"magnetic order": "undecided"}, "values": {"magnetic order": "ferrimagnetic"}, "volume_above_measured_percent": 3.5, "vCPU_hours": 6.5, "longest_run": "Our DFT code, PBE+U single point with band energies (30 atoms, 320 k-points, bands at 52 k-points, spin-polarised): 2.9 min on 16 vCPUs (AMD EPYC)"}, {"method": "r²SCAN+U, among collinear orders", "program": "our DFT code", "qualified_as": {"magnetic order": "undecided"}, "values": {"magnetic order": "ferrimagnetic"}, "volume_above_measured_percent": 0.0, "vCPU_hours": 8.0, "longest_run": "Our DFT code, r²SCAN+U single point (30 atoms, 144 k-points, spin-polarised): 2.5 min on 16 vCPUs (Intel Xeon)"}], "hybrid functionals": [{"method": "B3LYP, among a few collinear orders from r²SCAN's search", "program": "our DFT code", "qualified_as": {"magnetic order": "undecided"}, "values": {"magnetic order": "ferrimagnetic"}, "volume_above_measured_percent": 2.4, "vCPU_hours": 17, "longest_run": "Our DFT code, B3LYP single point (30 atoms, 18 k-points, spin-polarised): 4.8 min on 32 vCPUs (Intel Xeon)"}, {"method": "HSE06+D3, among a few collinear orders from r²SCAN's search", "program": "our DFT code", "values": {"magnetic order": "ferrimagnetic"}, "volume_above_measured_percent": -2.0, "vCPU_hours": 22, "longest_run": "Our DFT code, HSE06+D3 single point (30 atoms, 32 k-points, spin-polarised): 8.7 min on 32 vCPUs (AMD EPYC)"}, {"method": "HSE06, among a few collinear orders from r²SCAN's search", "program": "our DFT code", "qualified_as": {"magnetic order": "undecided"}, "values": {"magnetic order": "ferrimagnetic"}, "volume_above_measured_percent": -0.1, "vCPU_hours": 15, "longest_run": "Our DFT code, r²SCAN single point (60 atoms, 72 k-points, spin-polarised): 3.8 min on 16 vCPUs (Intel Xeon)"}, {"method": "HSEsol, among a few collinear orders from r²SCAN's search", "program": "our DFT code", "qualified_as": {"magnetic order": "undecided"}, "values": {"magnetic order": "ferrimagnetic"}, "volume_above_measured_percent": -2.7, "vCPU_hours": 25, "longest_run": "Our DFT code, HSEsol relaxation (30 atoms, 18 k-points, spin-polarised, 5 steps): 9.9 min on 32 vCPUs (AMD EPYC)"}, {"method": "PBE0, among a few collinear orders from r²SCAN's search", "program": "our DFT code", "qualified_as": {"magnetic order": "undecided"}, "values": {"magnetic order": "ferrimagnetic"}, "volume_above_measured_percent": -0.1, "vCPU_hours": 22, "longest_run": "Our DFT code, PBE0 single point (30 atoms, 18 k-points, spin-polarised): 7.3 min on 32 vCPUs (AMD EPYC)"}, {"method": "r²SCAN0, among a few collinear orders from r²SCAN's search", "program": "our DFT code", "qualified_as": {"magnetic order": "undecided"}, "values": {"magnetic order": "ferrimagnetic"}, "volume_above_measured_percent": -1.3, "vCPU_hours": 19, "longest_run": "Our DFT code, r²SCAN0 single point (30 atoms, 18 k-points, spin-polarised): 6.4 min on 32 vCPUs (Intel Xeon)"}, {"method": "r²SCANh, among a few collinear orders from r²SCAN's search", "program": "our DFT code", "qualified_as": {"magnetic order": "undecided"}, "values": {"magnetic order": "ferrimagnetic"}, "volume_above_measured_percent": -0.9, "vCPU_hours": 14, "longest_run": "Our DFT code, r²SCAN single point (60 atoms, 72 k-points, spin-polarised): 3.8 min on 16 vCPUs (Intel Xeon)"}]}, "without_a_value": [{"methods": ["revTPSS in VASP"], "why": "Our set-up doesn't run it."}, {"methods": ["OFR2 in VASP"], "why": "Our set-up doesn't run it."}], "notes_on_the_results": {"notes_on_several_methods": [{"methods": ["AM05, among collinear orders", "PBE, among collinear orders", "PBEsol, among collinear orders", "revPBE, among collinear orders", "RPBE, among collinear orders", "BEEF-vdW, among collinear orders", "optB86b-vdW, among collinear orders", "optB88-vdW, among collinear orders", "PBE+D3, among collinear orders", "revPBE+D3, among collinear orders", "rVV10, among collinear orders", "vdW-DF-cx, among collinear orders", "vdW-DF3-opt2, among collinear orders", "r²SCAN+D3, among collinear orders", "r²SCAN+D4, among collinear orders", "r²SCAN+rVV10, among collinear orders", "r²SCAN, among collinear orders", "PBE+U, among collinear orders", "r²SCAN+U, among collinear orders", "B3LYP, among a few collinear orders from r²SCAN's search", "HSE06+D3, among a few collinear orders from r²SCAN's search", "HSE06, among a few collinear orders from r²SCAN's search", "HSEsol, among a few collinear orders from r²SCAN's search", "PBE0, among a few collinear orders from r²SCAN's search", "r²SCAN0, among a few collinear orders from r²SCAN's search", "r²SCANh, among a few collinear orders from r²SCAN's search"], "note": "Its ground state is ferrimagnetic by opposed spins, unequal in size or number, on sites that are all alike in the starting structure."}]}}